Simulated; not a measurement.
{"formula": "Ca2Mg5Si8O22(OH)2", "space_group": "C2/m", "property": "cell", "units": {"volume": "Å³ per atom", "a": "Å", "b": "Å", "c": "Å", "β": "degrees"}, "notes": ["The measured volume is a single paper's, mostly at room temperature, and other papers' can differ from it by 1 or 2%.", "A calculated cell leaves out zero-point and thermal expansion, unless its method names them.", "The starting structure is a measured one from the Crystallography Open Database, with 41 atoms in the primitive cell.", "The measured cell has been carried to the calculated one's setting, which needn't be its paper's.", "A method without structure_from relaxed the crystal itself. Its time sums all of its runs on this crystal, with any search of magnetic orders. A method with structure_from starts from that ground state, whose runs its time leaves out, and so does one with relaxed_again_from, which then relaxes the crystal by its own method. Runs on elements and free atoms, which many crystals share, are mostly left out too. Machines differ, so like runs' times can differ severalfold. K-points are counted before symmetry."], "measured": [{"quantity": "volume", "value": 11.04, "conditions": "at an unlisted temperature", "source": "Merli et al., American Mineralogist 85, 532, 2000; COD 9002334"}, {"quantity": "a", "value": 9.836, "conditions": "at an unlisted temperature", "source": "Merli et al., American Mineralogist 85, 532, 2000; COD 9002334"}, {"quantity": "b", "value": 18.045, "conditions": "at an unlisted temperature", "source": "Merli et al., American Mineralogist 85, 532, 2000; COD 9002334"}, {"quantity": "c", "value": 5.275, "conditions": "at an unlisted temperature", "source": "Merli et al., American Mineralogist 85, 532, 2000; COD 9002334"}, {"quantity": "β", "value": 104.75, "conditions": "at an unlisted temperature", "source": "Merli et al., American Mineralogist 85, 532, 2000; COD 9002334"}], "calculated": {"the local density approximation": [{"method": "LDA", "program": "dft", "values": {"volume": 10.67, "a": 9.706, "b": 17.825, "c": 5.232, "β": 104.92}, "minus_measured": {"volume": -0.37, "a": -0.13, "b": -0.22, "c": -0.043, "β": 0.17}, "volume_above_measured_percent": -3.4, "vCPU_hours": 0.4, "longest_run": "LDA single point with band energies (41 atoms, 24 k-points, bands at 81 k-points): 29 s on 16 vCPUs (Intel Xeon)"}], "GGAs": [{"method": "BLYP", "program": "dft", "values": {"volume": 11.8, "a": 10.095, "b": 18.354, "c": 5.383, "β": 103.97}, "minus_measured": {"volume": 0.76, "a": 0.259, "b": 0.309, "c": 0.108, "β": -0.78}, "volume_above_measured_percent": 6.9, "vCPU_hours": 0.26, "longest_run": "BLYP single point with band energies (41 atoms, 20 k-points, bands at 6 k-points): 38 s on 4 vCPUs (Intel Xeon)"}, {"method": "PBE", "program": "dft", "values": {"volume": 11.52, "a": 10.009, "b": 18.238, "c": 5.342, "β": 104.3}, "minus_measured": {"volume": 0.48, "a": 0.173, "b": 0.193, "c": 0.067, "β": -0.45}, "volume_above_measured_percent": 4.4, "vCPU_hours": 0.29, "longest_run": "PBE single point with band energies (41 atoms, 20 k-points, bands at 6 k-points): 27 s on 4 vCPUs (Intel Xeon)"}, {"method": "PBEsol", "program": "dft", "values": {"volume": 11.12, "a": 9.875, "b": 18.044, "c": 5.288, "β": 104.62}, "minus_measured": {"volume": 0.08, "a": 0.039, "b": -0.001, "c": 0.013, "β": -0.13}, "volume_above_measured_percent": 0.7, "vCPU_hours": 0.27, "longest_run": "PBEsol single point (41 atoms, 105 k-points): 16 s on 16 vCPUs (Intel Xeon)"}, {"method": "revPBE", "program": "dft", "values": {"volume": 11.89, "a": 10.131, "b": 18.4, "c": 5.387, "β": 103.85}, "minus_measured": {"volume": 0.85, "a": 0.295, "b": 0.355, "c": 0.112, "β": -0.9}, "volume_above_measured_percent": 7.7, "vCPU_hours": 0.31, "longest_run": "revPBE single point with band energies (41 atoms, 20 k-points, bands at 6 k-points): 38 s on 4 vCPUs (Intel Xeon)"}, {"method": "RPBE", "program": "dft", "values": {"volume": 11.99, "a": 10.158, "b": 18.45, "c": 5.4, "β": 103.77}, "minus_measured": {"volume": 0.95, "a": 0.322, "b": 0.405, "c": 0.125, "β": -0.98}, "volume_above_measured_percent": 8.6, "vCPU_hours": 0.36, "longest_run": "RPBE single point with band energies (41 atoms, 20 k-points, bands at 56 k-points): 32 s on 16 vCPUs (Intel Xeon)"}], "GGAs with dispersion forces": [{"method": "PBE+D3", "program": "dft", "values": {"volume": 11.13, "a": 9.86, "b": 18.086, "c": 5.294, "β": 104.83}, "minus_measured": {"volume": 0.09, "a": 0.024, "b": 0.041, "c": 0.019, "β": 0.08}, "volume_above_measured_percent": 0.8, "vCPU_hours": 0.28, "longest_run": "PBE+D3 single point (41 atoms, 105 k-points): 18 s on 16 vCPUs (Intel Xeon)"}, {"method": "revPBE+D3", "program": "dft", "values": {"volume": 11.08, "a": 9.84, "b": 18.08, "c": 5.287, "β": 104.98}, "minus_measured": {"volume": 0.04, "a": 0.004, "b": 0.035, "c": 0.012, "β": 0.23}, "volume_above_measured_percent": 0.3, "vCPU_hours": 0.3, "longest_run": "revPBE+D3 single point with band energies (41 atoms, 24 k-points, bands at 81 k-points): 15 s on 16 vCPUs (AMD EPYC)"}], "meta-GGAs": [{"method": "r²SCAN", "program": "dft", "values": {"volume": 11.06, "a": 9.849, "b": 18.033, "c": 5.28, "β": 104.69}, "minus_measured": {"volume": 0.02, "a": 0.013, "b": -0.012, "c": 0.005, "β": -0.06}, "volume_above_measured_percent": 0.2, "vCPU_hours": 0.32, "longest_run": "r²SCAN single point (41 atoms, 105 k-points): 18 s on 16 vCPUs (Intel Xeon)"}, {"method": "r²SCAN+D3", "program": "dft", "values": {"volume": 10.89, "a": 9.779, "b": 17.969, "c": 5.26, "β": 104.87}, "minus_measured": {"volume": -0.15, "a": -0.057, "b": -0.076, "c": -0.015, "β": 0.12}, "volume_above_measured_percent": -1.3, "vCPU_hours": 0.41, "longest_run": "r²SCAN+D3 single point with band energies (41 atoms, 24 k-points, bands at 81 k-points): 31 s on 16 vCPUs (Intel Xeon)"}, {"method": "r²SCAN+D4", "program": "dft", "values": {"volume": 10.94, "a": 9.798, "b": 17.985, "c": 5.265, "β": 104.83}, "minus_measured": {"volume": -0.1, "a": -0.038, "b": -0.06, "c": -0.01, "β": 0.08}, "volume_above_measured_percent": -0.9, "vCPU_hours": 0.37, "longest_run": "r²SCAN+D4 single point (41 atoms, 105 k-points): 25 s on 16 vCPUs (Intel Xeon)"}, {"method": "r²SCAN+rVV10", "program": "dft", "values": {"volume": 10.91, "a": 9.783, "b": 17.98, "c": 5.265, "β": 104.88}, "minus_measured": {"volume": -0.13, "a": -0.053, "b": -0.065, "c": -0.01, "β": 0.13}, "volume_above_measured_percent": -1.2, "vCPU_hours": 0.36, "longest_run": "r²SCAN+rVV10 relaxation (41 atoms, 24 k-points, 6 steps): 23 s on 16 vCPUs (Intel Xeon)"}], "hybrid functionals": [{"method": "B3LYP", "program": "dft", "values": {"volume": 11.42, "a": 9.978, "b": 18.173, "c": 5.325, "β": 104.2}, "minus_measured": {"volume": 0.38, "a": 0.142, "b": 0.128, "c": 0.05, "β": -0.55}, "volume_above_measured_percent": 3.4, "vCPU_hours": 1.1, "longest_run": "B3LYP relaxation (41 atoms, 9 k-points, 6 steps): 1.8 min on 16 vCPUs (Intel Xeon)"}, {"method": "HSE06", "program": "dft", "values": {"volume": 11.18, "a": 9.904, "b": 18.066, "c": 5.289, "β": 104.42}, "minus_measured": {"volume": 0.14, "a": 0.068, "b": 0.021, "c": 0.014, "β": -0.33}, "volume_above_measured_percent": 1.2, "vCPU_hours": 0.7, "longest_run": "HSE06 relaxation (41 atoms, 9 k-points, 6 steps): 39 s on 16 vCPUs (AMD EPYC)"}, {"method": "HSE06+D3", "program": "dft", "values": {"volume": 10.78, "a": 9.743, "b": 17.914, "c": 5.242, "β": 104.9}, "minus_measured": {"volume": -0.26, "a": -0.093, "b": -0.131, "c": -0.033, "β": 0.15}, "volume_above_measured_percent": -2.4, "vCPU_hours": 0.93, "longest_run": "r²SCAN+rVV10 single point with band energies (41 atoms, 24 k-points, bands at 81 k-points): 43 s on 16 vCPUs (Intel Xeon)"}, {"method": "HSEsol", "program": "dft", "values": {"volume": 10.89, "a": 9.807, "b": 17.927, "c": 5.252, "β": 104.64}, "minus_measured": {"volume": -0.15, "a": -0.029, "b": -0.118, "c": -0.023, "β": -0.11}, "volume_above_measured_percent": -1.3, "vCPU_hours": 2.4, "longest_run": "HSEsol relaxation (41 atoms, 9 k-points, 6 steps): 5.6 min on 16 vCPUs (Intel Xeon)"}, {"method": "PBE0", "program": "dft", "values": {"volume": 11.17, "a": 9.901, "b": 18.061, "c": 5.288, "β": 104.44}, "minus_measured": {"volume": 0.13, "a": 0.065, "b": 0.016, "c": 0.013, "β": -0.31}, "volume_above_measured_percent": 1.1, "vCPU_hours": 0.71, "longest_run": "PBE0 relaxation (41 atoms, 9 k-points, 6 steps): 46 s on 16 vCPUs (AMD EPYC)"}, {"method": "r²SCAN0", "program": "dft", "values": {"volume": 10.9, "a": 9.801, "b": 17.943, "c": 5.253, "β": 104.7}, "minus_measured": {"volume": -0.14, "a": -0.035, "b": -0.102, "c": -0.022, "β": -0.05}, "volume_above_measured_percent": -1.3, "vCPU_hours": 0.84, "longest_run": "r²SCAN0 single point (41 atoms, 16 k-points): 44 s on 16 vCPUs (Intel Xeon)"}, {"method": "r²SCANh", "program": "dft", "values": {"volume": 10.99, "a": 9.83, "b": 17.996, "c": 5.268, "β": 104.7}, "minus_measured": {"volume": -0.05, "a": -0.006, "b": -0.049, "c": -0.007, "β": -0.05}, "volume_above_measured_percent": -0.4, "vCPU_hours": 0.79, "longest_run": "r²SCANh relaxation (41 atoms, 9 k-points, 5 steps): 58 s on 16 vCPUs (Intel Xeon)"}]}}